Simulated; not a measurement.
{"formula": "LiNiPO4", "space_group": "Pnma", "property": "magnetic order and moments", "units": {"spin moment of Ni": "μB"}, "notes": ["A real order can be non-collinear, or repeat over a longer distance than any of the few arrangements that are calculated.", "An ordered moment that is measured by neutrons includes the orbital part, and in an antiferromagnet is lowered by zero-point fluctuations of the spins, while a calculated one is the spin within a sphere.", "An atom's calculated moment is the spin within a sphere whose radius is about 0.4 of its shortest bond. That isn't what is measured: in an ionic crystal it leaves out part of the ion's spin, a tenth in one test. So no difference from a measured moment is worked out.", "A calculated order is given here only by its sort, so an antiferromagnetic one may have another pattern than the measured one.", "The measured volume is a single paper's, mostly at room temperature, and other papers' can differ from it by 1 or 2%.", "A ground state's magnetic order is among collinear orders.", "A ground state's spin moment of Ni is of the spin within an atomic sphere.", "A hybrid's magnetic order is among a few collinear orders from r²SCAN's search.", "The starting structure is a measured one from the Crystallography Open Database, with 28 atoms in the primitive cell.", "The ground states with a U are in r²SCAN+U (U = 2.4 eV on Ni) and PBE+U (U = 6.2 eV on Ni).", "Each ground state has the lowest of a few collinear magnetic orders, which needn't be the real crystal's.", "A method without structure_from relaxed the crystal itself. Its time sums all of its runs on this crystal, with any search of magnetic orders. A method with structure_from starts from that ground state, whose runs its time leaves out, and so does one with relaxed_again_from, which then relaxes the crystal by its own method. Runs on elements and free atoms, which many crystals share, are mostly left out too. Machines differ, so like runs' times can differ severalfold. K-points are counted before symmetry."], "measured": [{"quantity": "magnetic order", "value": "antiferromagnetic", "conditions": "at 5 K, by neutron diffraction, on a single crystal", "source": "Jensen et al., arXiv:0901.2238, 2009"}, {"quantity": "ordered moment of Ni", "value": 2.2, "conditions": "give or take 0.2, at 5 K, by neutron diffraction, on a single crystal", "source": "Jensen et al., arXiv:0901.2238, 2009"}], "calculated": {"the local density approximation": [{"method": "LDA", "program": "our DFT code", "values": {"magnetic order": "antiferromagnetic", "spin moment of Ni": 1.45}, "volume_above_measured_percent": -6.1, "vCPU_hours": 1.4, "longest_run": "Our DFT code, LDA single point with band energies (28 atoms, 150 k-points, bands at 20 k-points, spin-polarised): 35 s on 16 vCPUs (Intel Xeon)"}], "GGAs": [{"method": "AM05", "program": "VASP 6.6.1", "values": {"magnetic order": "antiferromagnetic", "spin moment of Ni": 1.5}, "volume_above_measured_percent": -0.7}, {"method": "BLYP", "program": "our DFT code", "values": {"magnetic order": "antiferromagnetic", "spin moment of Ni": 1.57}, "volume_above_measured_percent": 6.2, "vCPU_hours": 1.1, "longest_run": "Our DFT code, BLYP single point with band energies (28 atoms, 140 k-points, bands at 73 k-points, spin-polarised): 46 s on 16 vCPUs (Intel Xeon)"}, {"method": "PBE", "program": "our DFT code", "values": {"magnetic order": "antiferromagnetic", "spin moment of Ni": 1.56}, "volume_above_measured_percent": 2.9, "vCPU_hours": 1.0, "longest_run": "Our DFT code, PBE single point with band energies (28 atoms, 144 k-points, bands at 72 k-points, spin-polarised): 47 s on 16 vCPUs (Intel Xeon)"}, {"method": "PBEsol", "program": "our DFT code", "values": {"magnetic order": "antiferromagnetic", "spin moment of Ni": 1.52}, "volume_above_measured_percent": -1.6, "vCPU_hours": 1.1, "longest_run": "Our DFT code, PBEsol single point with band energies (28 atoms, 144 k-points, bands at 72 k-points, spin-polarised): 41 s on 16 vCPUs (Intel Xeon)"}, {"method": "revPBE", "program": "our DFT code", "values": {"magnetic order": "antiferromagnetic", "spin moment of Ni": 1.58}, "volume_above_measured_percent": 6.4, "vCPU_hours": 1.0, "longest_run": "Our DFT code, revPBE single point with band energies (28 atoms, 140 k-points, bands at 73 k-points, spin-polarised): 42 s on 16 vCPUs (Intel Xeon)"}, {"method": "RPBE", "program": "our DFT code", "values": {"magnetic order": "antiferromagnetic", "spin moment of Ni": 1.59}, "volume_above_measured_percent": 7.4, "vCPU_hours": 1.5, "longest_run": "Our DFT code, RPBE single point with band energies (28 atoms, 120 k-points, bands at 72 k-points, spin-polarised): 47 s on 16 vCPUs (Intel Xeon)"}], "GGAs with dispersion forces": [{"method": "BEEF-vdW", "program": "VASP 6.6.1", "values": {"magnetic order": "antiferromagnetic", "spin moment of Ni": 1.59}, "volume_above_measured_percent": 4.0}, {"method": "optB86b-vdW", "program": "VASP 6.6.1", "values": {"magnetic order": "antiferromagnetic", "spin moment of Ni": 1.54}, "volume_above_measured_percent": -0.2}, {"method": "optB88-vdW", "program": "VASP 6.6.1", "values": {"magnetic order": "antiferromagnetic", "spin moment of Ni": 1.55}, "volume_above_measured_percent": 0.8}, {"method": "PBE+D3", "program": "our DFT code", "caution": "Some of these results are doubtful; see the notes after them.", "values": {"magnetic order": "antiferromagnetic", "spin moment of Ni": 1.55}, "volume_above_measured_percent": -0.1, "vCPU_hours": 1.0, "longest_run": "Our DFT code, PBE+D3 single point with band energies (28 atoms, 144 k-points, bands at 72 k-points, spin-polarised): 41 s on 16 vCPUs (Intel Xeon)", "notes_on_the_results": {"notes": ["D3's coefficients change steeply with this crystal's size, which may have given it a false cell, energy, modulus or magnetic order."]}}, {"method": "rev-vdW-DF2", "program": "VASP 6.6.1", "values": {"magnetic order": "antiferromagnetic", "spin moment of Ni": 1.54}, "volume_above_measured_percent": 0.1}, {"method": "revPBE+D3", "program": "our DFT code", "caution": "Some of these results are doubtful; see the notes after them.", "values": {"magnetic order": "antiferromagnetic", "spin moment of Ni": 1.56}, "volume_above_measured_percent": 0.0, "vCPU_hours": 1.1, "longest_run": "Our DFT code, revPBE+D3 single point with band energies (28 atoms, 144 k-points, bands at 72 k-points, spin-polarised): 46 s on 16 vCPUs (Intel Xeon)", "notes_on_the_results": {"notes": ["D3's coefficients change steeply with this crystal's size, which may have given it a false cell, energy, modulus or magnetic order."]}}, {"method": "rVV10", "program": "VASP 6.6.1", "values": {"magnetic order": "antiferromagnetic", "spin moment of Ni": 1.56}, "volume_above_measured_percent": 2.6}, {"method": "vdW-DF-cx", "program": "VASP 6.6.1", "values": {"magnetic order": "antiferromagnetic", "spin moment of Ni": 1.53}, "volume_above_measured_percent": -0.7}, {"method": "vdW-DF2", "program": "VASP 6.6.1", "values": {"magnetic order": "antiferromagnetic", "spin moment of Ni": 1.58}, "volume_above_measured_percent": 7.1}, {"method": "vdW-DF3-opt2", "program": "VASP 6.6.1", "values": {"magnetic order": "antiferromagnetic", "spin moment of Ni": 1.53}, "volume_above_measured_percent": -0.6}], "meta-GGAs": [{"method": "LAK", "program": "VASP 6.6.1", "values": {"magnetic order": "antiferromagnetic", "spin moment of Ni": 1.72}, "volume_above_measured_percent": 1.7}, {"method": "MS2", "program": "VASP 6.6.1", "values": {"magnetic order": "antiferromagnetic", "spin moment of Ni": 1.66}, "volume_above_measured_percent": -1.1}, {"method": "r²SCAN", "program": "our DFT code", "values": {"magnetic order": "antiferromagnetic", "spin moment of Ni": 1.67}, "volume_above_measured_percent": -0.6, "vCPU_hours": 1.1, "longest_run": "Our DFT code, r²SCAN single point with band energies (28 atoms, 144 k-points, bands at 19 k-points, spin-polarised): 36 s on 16 vCPUs (Intel Xeon)"}, {"method": "r²SCAN+D3", "program": "our DFT code", "values": {"magnetic order": "antiferromagnetic", "spin moment of Ni": 1.67}, "volume_above_measured_percent": -2.0, "vCPU_hours": 1.4, "longest_run": "Our DFT code, r²SCAN+D3 single point with band energies (28 atoms, 144 k-points, bands at 72 k-points, spin-polarised): 68 s on 16 vCPUs (Intel Xeon)"}, {"method": "r²SCAN+D4", "program": "our DFT code", "values": {"magnetic order": "antiferromagnetic", "spin moment of Ni": 1.67}, "volume_above_measured_percent": -1.7, "vCPU_hours": 1.1, "longest_run": "Our DFT code, r²SCAN+D4 relaxation (28 atoms, 144 k-points, spin-polarised, 5 steps): 43 s on 16 vCPUs (Intel Xeon)"}, {"method": "r²SCAN+rVV10", "program": "our DFT code", "values": {"magnetic order": "antiferromagnetic", "spin moment of Ni": 1.67}, "volume_above_measured_percent": -1.9, "vCPU_hours": 1.4, "longest_run": "Our DFT code, r²SCAN+rVV10 single point with band energies (28 atoms, 144 k-points, bands at 72 k-points, spin-polarised): 47 s on 16 vCPUs (Intel Xeon)"}], "functionals with a Hubbard U": [{"method": "PBE+U", "program": "our DFT code", "values": {"magnetic order": "antiferromagnetic", "spin moment of Ni": 1.74}, "volume_above_measured_percent": 4.7, "vCPU_hours": 0.92, "longest_run": "Our DFT code, PBE+U single point with band energies (28 atoms, 140 k-points, bands at 25 k-points, spin-polarised): 40 s on 16 vCPUs (AMD EPYC)"}, {"method": "r²SCAN+U", "program": "our DFT code", "values": {"magnetic order": "antiferromagnetic", "spin moment of Ni": 1.73}, "volume_above_measured_percent": 0.0, "vCPU_hours": 1.2, "longest_run": "Our DFT code, r²SCAN+U single point with band energies (28 atoms, 144 k-points, bands at 73 k-points, spin-polarised): 61 s on 16 vCPUs (Intel Xeon)"}], "hybrid functionals": [{"method": "B3LYP", "program": "our DFT code", "values": {"magnetic order": "antiferromagnetic", "spin moment of Ni": 1.72}, "volume_above_measured_percent": 2.8, "vCPU_hours": 5.0, "longest_run": "Our DFT code, B3LYP relaxation (28 atoms, 24 k-points, spin-polarised, 7 steps): 3.2 min on 16 vCPUs (Intel Xeon)"}, {"method": "HSE06", "program": "our DFT code", "values": {"magnetic order": "antiferromagnetic", "spin moment of Ni": 1.74}, "volume_above_measured_percent": 0.3, "vCPU_hours": 5.3, "longest_run": "Our DFT code, HSE06 single point (28 atoms, 24 k-points, spin-polarised): 4.5 min on 16 vCPUs (AMD EPYC)"}, {"method": "HSE06+D3", "program": "our DFT code", "caution": "Some of these results are doubtful; see the notes after them.", "values": {"magnetic order": "antiferromagnetic", "spin moment of Ni": 1.73}, "volume_above_measured_percent": -2.5, "vCPU_hours": 4.5, "longest_run": "Our DFT code, HSE06+D3 single point (28 atoms, 24 k-points, spin-polarised): 2.9 min on 16 vCPUs (Intel Xeon)", "notes_on_the_results": {"notes": ["D3's coefficients change steeply with this crystal's size, which may have given it a false cell, energy, modulus or magnetic order."]}}, {"method": "HSEsol", "program": "our DFT code", "values": {"magnetic order": "antiferromagnetic", "spin moment of Ni": 1.72}, "volume_above_measured_percent": -2.8, "vCPU_hours": 14, "longest_run": "Our DFT code, HSEsol relaxation (28 atoms, 24 k-points, spin-polarised, 6 steps): 18 min on 16 vCPUs (Intel Xeon)"}, {"method": "PBE0", "program": "our DFT code", "values": {"magnetic order": "antiferromagnetic", "spin moment of Ni": 1.74}, "volume_above_measured_percent": 0.2, "vCPU_hours": 5.2, "longest_run": "Our DFT code, PBE0 single point (28 atoms, 24 k-points, spin-polarised): 4.4 min on 16 vCPUs (AMD EPYC)"}, {"method": "r²SCAN0", "program": "our DFT code", "values": {"magnetic order": "antiferromagnetic", "spin moment of Ni": 1.77}, "volume_above_measured_percent": -1.8, "vCPU_hours": 4.9, "longest_run": "Our DFT code, r²SCAN0 relaxation (28 atoms, 24 k-points, spin-polarised, 6 steps): 3.2 min on 16 vCPUs (Intel Xeon)"}, {"method": "r²SCANh", "program": "our DFT code", "values": {"magnetic order": "antiferromagnetic", "spin moment of Ni": 1.72}, "volume_above_measured_percent": -1.2, "vCPU_hours": 4.3, "longest_run": "Our DFT code, r²SCANh single point (28 atoms, 24 k-points, spin-polarised): 2.7 min on 16 vCPUs (Intel Xeon)"}]}, "without_a_value": [{"methods": ["SCAN in VASP"], "why": "Our set-up doesn't run it."}, {"methods": ["revTPSS in VASP"], "why": "Our set-up doesn't run it."}, {"methods": ["r²SCAN-L in VASP"], "why": "Our set-up doesn't run it."}, {"methods": ["OFR2 in VASP"], "why": "Our set-up doesn't run it."}]}